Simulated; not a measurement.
{"formula": "Hg3AsS4Br", "space_group": "P6_3mc", "property": "cell", "units": {"volume": "Å³ per atom", "a": "Å", "c": "Å"}, "notes": ["The measured volume is a single paper's, mostly at room temperature, and other papers' can differ from it by 1 or 2%.", "A calculated cell leaves out zero-point and thermal expansion, unless its method names them.", "The starting structure is a measured one from the Crystallography Open Database, with 18 atoms in the primitive cell.", "A method without structure_from relaxed the crystal itself. Its time sums all of its runs on this crystal, with any search of magnetic orders. A method with structure_from starts from that ground state, whose runs its time leaves out, and so does one with relaxed_again_from, which then relaxes the crystal by its own method. Runs on elements and free atoms, which many crystals share, are mostly left out too. Machines differ, so like runs' times can differ severalfold. K-points are counted before symmetry."], "caution": "Some of these results are doubtful; see the notes after them.", "measured": [{"quantity": "volume", "value": 24.87, "conditions": "at an unlisted temperature", "source": "Inorganic Chemistry, 2000; COD 4321634"}, {"quantity": "a", "value": 7.43, "conditions": "at an unlisted temperature", "source": "Inorganic Chemistry, 2000; COD 4321634"}, {"quantity": "c", "value": 9.364, "conditions": "at an unlisted temperature", "source": "Inorganic Chemistry, 2000; COD 4321634"}], "calculated": {"the local density approximation": [{"method": "LDA", "program": "our DFT code", "values": {"volume": 23.41, "a": 7.38, "c": 8.935}, "minus_measured": {"volume": -1.46, "a": -0.05, "c": -0.429}, "volume_above_measured_percent": -5.9, "vCPU_hours": 0.24, "longest_run": "Our DFT code, LDA single point with band energies (18 atoms, 3×3×3 k-mesh, bands at 28 k-points): 50 s on 4 vCPUs (AMD EPYC)"}], "GGAs": [{"method": "AM05", "program": "VASP 6.6.1", "values": {"volume": 26.84, "a": 7.442, "c": 10.073}, "minus_measured": {"volume": 1.97, "a": 0.012, "c": 0.709}, "volume_above_measured_percent": 7.9}, {"method": "BLYP", "program": "our DFT code", "caution": "Some of these results are doubtful; see the notes after them.", "values": {"volume": 56.55}, "minus_measured": {"volume": 31.68}, "volume_above_measured_percent": 127.4, "vCPU_hours": 0.7, "longest_run": "Our DFT code, BLYP relaxation, unconverged (18 atoms, 3×3×3 k-mesh, 30 steps): 5.2 min on 4 vCPUs (Intel Xeon)"}, {"method": "PBE", "program": "VASP 6.6.1", "values": {"volume": 28.26, "a": 7.562, "c": 10.272}, "minus_measured": {"volume": 3.39, "a": 0.132, "c": 0.908}, "volume_above_measured_percent": 13.6}, {"method": "PBE", "program": "our DFT code", "values": {"volume": 28.31, "a": 7.565, "c": 10.28}, "minus_measured": {"volume": 3.44, "a": 0.135, "c": 0.916}, "volume_above_measured_percent": 13.8, "vCPU_hours": 0.27, "longest_run": "Our DFT code, PBE relaxation (18 atoms, 3×3×3 k-mesh, 8 steps): 48 s on 4 vCPUs (Intel Xeon)"}, {"method": "PBEsol", "program": "our DFT code", "values": {"volume": 24.74, "a": 7.44, "c": 9.29}, "minus_measured": {"volume": -0.13, "a": 0.01, "c": -0.074}, "volume_above_measured_percent": -0.5, "vCPU_hours": 0.32, "longest_run": "Our DFT code, PBEsol single point with band energies (18 atoms, 3×3×3 k-mesh, bands at 35 k-points): 51 s on 4 vCPUs (Intel Xeon)"}, {"method": "PBEsol", "program": "VASP 6.6.1", "values": {"volume": 24.78, "a": 7.441, "c": 9.304}, "minus_measured": {"volume": -0.09, "a": 0.011, "c": -0.06}, "volume_above_measured_percent": -0.4}, {"method": "revPBE", "program": "our DFT code", "caution": "Some of these results are doubtful; see the notes after them.", "values": {"volume": 40.0}, "minus_measured": {"volume": 15.13}, "volume_above_measured_percent": 60.8, "vCPU_hours": 0.3, "longest_run": "Our DFT code, revPBE relaxation (18 atoms, 3×3×3 k-mesh, 14 steps): 89 s on 4 vCPUs (Intel Xeon)"}, {"method": "RPBE", "program": "our DFT code", "caution": "Some of these results are doubtful; see the notes after them.", "values": {"volume": 37.33, "a": 7.633, "c": 13.32}, "minus_measured": {"volume": 12.46, "a": 0.203, "c": 3.956}, "volume_above_measured_percent": 50.1, "vCPU_hours": 0.26, "longest_run": "Our DFT code, RPBE relaxation (18 atoms, 3×3×3 k-mesh, 12 steps): 70 s on 4 vCPUs (Intel Xeon)"}], "GGAs with dispersion forces": [{"method": "BEEF-vdW", "program": "VASP 6.6.1", "values": {"volume": 28.53, "a": 7.65, "c": 10.135}, "minus_measured": {"volume": 3.66, "a": 0.22, "c": 0.771}, "volume_above_measured_percent": 14.7}, {"method": "optB86b-vdW", "program": "VASP 6.6.1", "values": {"volume": 25.17, "a": 7.516, "c": 9.261}, "minus_measured": {"volume": 0.3, "a": 0.086, "c": -0.103}, "volume_above_measured_percent": 1.2}, {"method": "optB88-vdW", "program": "VASP 6.6.1", "values": {"volume": 25.81, "a": 7.579, "c": 9.339}, "minus_measured": {"volume": 0.94, "a": 0.149, "c": -0.025}, "volume_above_measured_percent": 3.8}, {"method": "PBE+D3", "program": "our DFT code", "values": {"volume": 24.86, "a": 7.51, "c": 9.161}, "minus_measured": {"volume": -0.01, "a": 0.08, "c": -0.203}, "volume_above_measured_percent": 0.0, "vCPU_hours": 0.23, "longest_run": "Our DFT code, PBE+D3 single point with band energies (18 atoms, 3×3×3 k-mesh, bands at 23 k-points): 47 s on 4 vCPUs (AMD EPYC)"}, {"method": "rev-vdW-DF2", "program": "VASP 6.6.1", "values": {"volume": 25.34, "a": 7.531, "c": 9.287}, "minus_measured": {"volume": 0.47, "a": 0.101, "c": -0.077}, "volume_above_measured_percent": 1.9}, {"method": "revPBE+D3", "program": "our DFT code", "values": {"volume": 24.13, "a": 7.5, "c": 8.917}, "minus_measured": {"volume": -0.74, "a": 0.07, "c": -0.447}, "volume_above_measured_percent": -3.0, "vCPU_hours": 0.24, "longest_run": "Our DFT code, revPBE+D3 relaxation (18 atoms, 3×3×3 k-mesh, 7 steps): 40 s on 4 vCPUs (Intel Xeon)"}, {"method": "rVV10", "program": "VASP 6.6.1", "values": {"volume": 26.03, "a": 7.643, "c": 9.263}, "minus_measured": {"volume": 1.16, "a": 0.213, "c": -0.101}, "volume_above_measured_percent": 4.7}, {"method": "vdW-DF-cx", "program": "VASP 6.6.1", "values": {"volume": 24.63, "a": 7.471, "c": 9.171}, "minus_measured": {"volume": -0.24, "a": 0.041, "c": -0.193}, "volume_above_measured_percent": -1.0}, {"method": "vdW-DF2", "program": "VASP 6.6.1", "values": {"volume": 29.0, "a": 7.855, "c": 9.767}, "minus_measured": {"volume": 4.13, "a": 0.425, "c": 0.403}, "volume_above_measured_percent": 16.6}, {"method": "vdW-DF3-opt2", "program": "VASP 6.6.1", "values": {"volume": 25.06, "a": 7.518, "c": 9.215}, "minus_measured": {"volume": 0.19, "a": 0.088, "c": -0.149}, "volume_above_measured_percent": 0.7}], "meta-GGAs": [{"method": "LAK", "program": "VASP 6.6.1", "values": {"volume": 27.36, "a": 7.651, "c": 9.714}, "minus_measured": {"volume": 2.49, "a": 0.221, "c": 0.35}, "volume_above_measured_percent": 10.0}, {"method": "MS2", "program": "VASP 6.6.1", "values": {"volume": 25.98, "a": 7.448, "c": 9.733}, "minus_measured": {"volume": 1.11, "a": 0.018, "c": 0.369}, "volume_above_measured_percent": 4.5}, {"method": "OFR2", "program": "VASP 6.6.1", "values": {"volume": 25.1, "a": 7.456, "c": 9.384}, "minus_measured": {"volume": 0.23, "a": 0.026, "c": 0.02}, "volume_above_measured_percent": 0.9}, {"method": "revTPSS", "program": "VASP 6.6.1", "values": {"volume": 25.9, "a": 7.487, "c": 9.603}, "minus_measured": {"volume": 1.03, "a": 0.057, "c": 0.239}, "volume_above_measured_percent": 4.1}, {"method": "r²SCAN", "program": "our DFT code", "values": {"volume": 26.09, "a": 7.505, "c": 9.626}, "minus_measured": {"volume": 1.22, "a": 0.075, "c": 0.262}, "volume_above_measured_percent": 4.9, "vCPU_hours": 0.28, "longest_run": "Our DFT code, r²SCAN relaxation (18 atoms, 3×3×3 k-mesh, 7 steps): 44 s on 4 vCPUs (AMD EPYC)"}, {"method": "r²SCAN", "program": "VASP 6.6.1", "values": {"volume": 26.05, "a": 7.502, "c": 9.62}, "minus_measured": {"volume": 1.18, "a": 0.072, "c": 0.256}, "volume_above_measured_percent": 4.7}, {"method": "r²SCAN", "program": "ABINIT 10.8.3", "values": {"volume": 26.13, "a": 7.515, "c": 9.617}, "minus_measured": {"volume": 1.26, "a": 0.085, "c": 0.253}, "volume_above_measured_percent": 5.1}, {"method": "r²SCAN+D3", "program": "our DFT code", "values": {"volume": 25.07, "a": 7.48, "c": 9.315}, "minus_measured": {"volume": 0.2, "a": 0.05, "c": -0.049}, "volume_above_measured_percent": 0.8, "vCPU_hours": 0.32, "longest_run": "Our DFT code, r²SCAN+D3 single point with band energies (18 atoms, 3×3×3 k-mesh, bands at 23 k-points): 54 s on 4 vCPUs (AMD EPYC)"}, {"method": "r²SCAN+D4", "program": "our DFT code", "values": {"volume": 25.3, "a": 7.487, "c": 9.382}, "minus_measured": {"volume": 0.43, "a": 0.057, "c": 0.018}, "volume_above_measured_percent": 1.7, "vCPU_hours": 0.33, "longest_run": "Our DFT code, r²SCAN+D4 relaxation (18 atoms, 3×3×3 k-mesh, 7 steps): 55 s on 4 vCPUs (AMD EPYC)"}, {"method": "r²SCAN+rVV10", "program": "our DFT code", "values": {"volume": 24.96, "a": 7.476, "c": 9.281}, "minus_measured": {"volume": 0.09, "a": 0.046, "c": -0.083}, "volume_above_measured_percent": 0.4, "vCPU_hours": 0.32, "longest_run": "Our DFT code, r²SCAN+rVV10 single point (18 atoms, 3×3×3 k-mesh, spin-polarised): 32 s on 4 vCPUs (AMD EPYC)"}, {"method": "r²SCAN-L", "program": "VASP 6.6.1", "values": {"volume": 26.25, "a": 7.548, "c": 9.576}, "minus_measured": {"volume": 1.38, "a": 0.118, "c": 0.212}, "volume_above_measured_percent": 5.5}, {"method": "SCAN", "program": "VASP 6.6.1", "values": {"volume": 25.68, "a": 7.466, "c": 9.574}, "minus_measured": {"volume": 0.81, "a": 0.036, "c": 0.21}, "volume_above_measured_percent": 3.2}], "hybrid functionals": [{"method": "B3LYP", "program": "our DFT code", "caution": "Some of these results are doubtful; see the notes after them.", "values": {"volume": 31.09, "a": 7.64, "c": 11.071}, "minus_measured": {"volume": 6.22, "a": 0.21, "c": 1.707}, "volume_above_measured_percent": 25.0, "vCPU_hours": 1.4, "longest_run": "Our DFT code, B3LYP relaxation (18 atoms, 18 k-points, 8 steps): 2.2 min on 16 vCPUs (AMD EPYC)"}, {"method": "HSE06", "program": "our DFT code", "values": {"volume": 27.35, "a": 7.492, "c": 10.126}, "minus_measured": {"volume": 2.48, "a": 0.062, "c": 0.762}, "volume_above_measured_percent": 10.0, "vCPU_hours": 0.83, "longest_run": "Our DFT code, HSE06 relaxation (18 atoms, 18 k-points, 7 steps): 67 s on 16 vCPUs (AMD EPYC)"}, {"method": "HSE06", "program": "VASP 6.6.1", "values": {"volume": 27.04, "a": 7.486, "c": 10.03}, "minus_measured": {"volume": 2.17, "a": 0.056, "c": 0.666}, "volume_above_measured_percent": 8.7}, {"method": "HSE06+D3", "program": "our DFT code", "values": {"volume": 24.09, "a": 7.432, "c": 9.065}, "minus_measured": {"volume": -0.78, "a": 0.002, "c": -0.299}, "volume_above_measured_percent": -3.1, "vCPU_hours": 0.99, "longest_run": "Our DFT code, HSE06+D3 relaxation (18 atoms, 18 k-points, 6 steps): 88 s on 16 vCPUs (AMD EPYC)"}, {"method": "HSEsol", "program": "our DFT code", "values": {"volume": 24.97, "a": 7.415, "c": 9.437}, "minus_measured": {"volume": 0.1, "a": -0.015, "c": 0.073}, "volume_above_measured_percent": 0.4, "vCPU_hours": 2.5, "longest_run": "Our DFT code, HSEsol relaxation (18 atoms, 18 k-points, 6 steps): 6.9 min on 16 vCPUs (Intel Xeon)"}, {"method": "PBE0", "program": "our DFT code", "values": {"volume": 27.17, "a": 7.49, "c": 10.066}, "minus_measured": {"volume": 2.3, "a": 0.06, "c": 0.702}, "volume_above_measured_percent": 9.2, "vCPU_hours": 1.2, "longest_run": "Our DFT code, PBE0 relaxation (18 atoms, 18 k-points, 7 steps): 2.1 min on 16 vCPUs (Intel Xeon)"}, {"method": "r²SCAN0", "program": "our DFT code", "values": {"volume": 25.89, "a": 7.463, "c": 9.662}, "minus_measured": {"volume": 1.02, "a": 0.033, "c": 0.298}, "volume_above_measured_percent": 4.1, "vCPU_hours": 1.0, "longest_run": "Our DFT code, r²SCAN0 relaxation (18 atoms, 18 k-points, 5 steps): 1.8 min on 16 vCPUs (AMD EPYC)"}, {"method": "r²SCANh", "program": "our DFT code", "values": {"volume": 26.01, "a": 7.487, "c": 9.644}, "minus_measured": {"volume": 1.14, "a": 0.057, "c": 0.28}, "volume_above_measured_percent": 4.6, "vCPU_hours": 1.2, "longest_run": "Our DFT code, r²SCANh single point with band energies (18 atoms, 3×3×3 k-mesh, bands at 2 k-points): 1.8 min on 16 vCPUs (Intel Xeon)"}]}, "notes_on_the_results": {"notes_on_several_methods": [{"methods": ["BLYP", "revPBE", "RPBE", "B3LYP"], "note": "Its relaxation moved far from the starting structure, so its bonding may differ from the real crystal's."}]}}